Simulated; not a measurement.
{"formula": "Cu12Sb4S13", "space_group": "I-43m", "property": "stiffness", "units": {"bulk modulus": "GPa"}, "notes": ["Crystals usually soften as they warm, so a modulus that is measured at room temperature tends to lie below the true one at 0 K.", "The starting structure is a measured one from the Crystallography Open Database, with 29 atoms in the primitive cell.", "Each ground state has the lowest of a few collinear magnetic orders, which needn't be the real crystal's.", "A method without structure_from relaxed the crystal itself. Its time sums all of its runs on this crystal, with any search of magnetic orders. A method with structure_from starts from that ground state, whose runs its time leaves out, and so does one with relaxed_again_from, which then relaxes the crystal by its own method. Runs on elements and free atoms, which many crystals share, are mostly left out too. Machines differ, so like runs' times can differ severalfold. K-points are counted before symmetry."], "measured": [{"quantity": "bulk modulus", "value": 56.4, "conditions": "by x-ray diffraction under pressure", "source": "Bu et al., Nature Communications, 2022"}], "calculated": {"GGAs": [{"method": "BLYP", "program": "our DFT code", "structure_from": "BLYP", "calculation": "small strains", "magnetic_order_of_its_ground_state": "ferromagnetic, undecided", "notes": ["The ground state's runs didn't search the filling of the open d or f shell, so a state of lower energy, perhaps with a gap, may have been missed."], "values": {"bulk modulus": 46.6}, "minus_measured": {"bulk modulus": -9.8}, "vCPU_hours": 69, "longest_run": "Our DFT code, BLYP relaxation in a fixed cell for the elastic constants (29 atoms, 8×8×8 k-mesh, spin-polarised, 9 steps): 1.9 h on 16 vCPUs (Intel Xeon)"}], "GGAs with dispersion forces": [{"method": "BEEF-vdW", "program": "VASP 6.6.1", "structure_from": "BEEF-vdW", "calculation": "small strains", "magnetic_order_of_its_ground_state": "ferromagnetic, undecided", "notes": ["The ground state's runs didn't search the filling of the open d or f shell, so a state of lower energy, perhaps with a gap, may have been missed."], "values": {"bulk modulus": 48.0}, "minus_measured": {"bulk modulus": -8.4}}, {"method": "vdW-DF2", "program": "VASP 6.6.1", "structure_from": "vdW-DF2", "calculation": "small strains", "magnetic_order_of_its_ground_state": "ferromagnetic, undecided", "notes": ["The ground state's runs didn't search the filling of the open d or f shell, so a state of lower energy, perhaps with a gap, may have been missed."], "values": {"bulk modulus": 46.7}, "minus_measured": {"bulk modulus": -9.7}}]}, "without_a_value": [{"methods": ["small strains, on r²SCAN in our DFT code", "small strains, on optB86b-vdW in VASP"], "why": "It ran, and gave no value of this that we count. Its report says: Stiffness: a strain of about 2% moves atoms by up to 0.45 Å, too far for the stresses to be taken as linear in it, so there are no reliable elastic constants."}, {"methods": ["small strains, on LDA in our DFT code", "small strains, on AM05 in VASP"], "why": "It ran, and gave no value of this that we count. Its report says: Stiffness: a strain of about 2% moves atoms by up to 0.48 Å, too far for the stresses to be taken as linear in it, so there are no reliable elastic constants."}, {"methods": ["small strains, on PBEsol in our DFT code", "small strains, on r²SCAN+rVV10 in our DFT code", "small strains, on r²SCAN+D3 in our DFT code", "small strains, on vdW-DF-cx in VASP"], "why": "It ran, and gave no value of this that we count. Its report says: Stiffness: a strain of about 2% moves atoms by up to 0.47 Å, too far for the stresses to be taken as linear in it, so there are no reliable elastic constants."}, {"methods": ["small strains, on RPBE in our DFT code"], "why": "It ran, and gave no value of this that we count. Its report says: Stiffness: a strain of about 2% moves atoms by up to 0.39 Å, too far for the stresses to be taken as linear in it, so there are no reliable elastic constants."}, {"methods": ["small strains, on revPBE in our DFT code", "small strains, on optB88-vdW in VASP"], "why": "It ran, and gave no value of this that we count. Its report says: Stiffness: a strain of about 2% moves atoms by up to 0.41 Å, too far for the stresses to be taken as linear in it, so there are no reliable elastic constants."}, {"methods": ["small strains, on revPBE+D3 in our DFT code"], "why": "It ran, and gave no value of this that we count. Its report says: Stiffness: a strain of about 2% moves atoms by up to 0.49 Å, too far for the stresses to be taken as linear in it, so there are no reliable elastic constants."}, {"methods": ["small strains, on r²SCAN+D4 in our DFT code", "small strains, on PBE+D3 in our DFT code"], "why": "It ran, and gave no value of this that we count. Its report says: Stiffness: a strain of about 2% moves atoms by up to 0.46 Å, too far for the stresses to be taken as linear in it, so there are no reliable elastic constants."}, {"methods": ["small strains, on rev-vdW-DF2 in VASP", "small strains, on vdW-DF3-opt2 in VASP", "small strains, on r²SCAN in VASP"], "why": "It ran, and gave no value of this that we count. Its report says: Stiffness: a strain of about 2% moves atoms by up to 0.44 Å, too far for the stresses to be taken as linear in it, so there are no reliable elastic constants."}, {"methods": ["small strains, on rVV10 in VASP"], "why": "It ran, and gave no value of this that we count. Its report says: Stiffness: a strain of about 2% moves atoms by up to 0.40 Å, too far for the stresses to be taken as linear in it, so there are no reliable elastic constants."}, {"methods": ["small strains, on LAK in VASP", "small strains, on SCAN in VASP", "small strains, on revTPSS in VASP", "small strains, on MS2 in VASP"], "why": "It ran, and gave no value of this that we count. Its report says: Stiffness: no result. A strained cell's calculation didn't finish."}, {"methods": ["small strains, on PBE in our DFT code"], "why": "It ran, and gave no value of this that we count. Its report says: Stiffness: a strain of about 2% moves atoms by up to 0.43 Å, too far for the stresses to be taken as linear in it, so there are no reliable elastic constants."}, {"methods": ["small strains in HSE06, on HSE06 in our DFT code"], "why": "It ran, and gave no value of this that we count. Its report says: There are no elastic constants in HSE06. The strained cells are first relaxed in r²SCAN, from the hybrid's structure. There a strain of about 2% moves atoms by up to 0.41 Å, too far for the stresses to be taken as linear in it. So in that functional, and at that lattice, the crystal is very soft along that motion, or unstable."}, {"methods": ["small strains in HSE06, on HSE06+D3 in our DFT code"], "why": "It ran, and gave no value of this that we count. Its report says: There are no elastic constants in HSE06+D3. The strained cells are first relaxed in r²SCAN+rVV10, from the hybrid's structure. There a strain of about 2% moves atoms by up to 0.48 Å, too far for the stresses to be taken as linear in it, and one cell gains 3 meV per atom by that. So in that functional, and at that lattice, the crystal is very soft along that motion, or unstable."}, {"methods": ["small strains in a hybrid, on HSEsol in our DFT code"], "why": "It ran, and gave no value of this that we count. Its report says: There are no elastic constants in HSEsol. The strained cells are first relaxed in r²SCAN, from the hybrid's structure. There a strain of about 2% moves atoms by up to 0.46 Å, too far for the stresses to be taken as linear in it. So in that functional, and at that lattice, the crystal is very soft along that motion, or unstable."}, {"methods": ["small strains in a hybrid, on PBE0 in our DFT code"], "why": "It ran, and gave no value of this that we count. Its report says: There are no elastic constants in PBE0. The strained cells are first relaxed in r²SCAN, from the hybrid's structure. There a strain of about 2% moves atoms by up to 0.41 Å, too far for the stresses to be taken as linear in it. So in that functional, and at that lattice, the crystal is very soft along that motion, or unstable."}, {"methods": ["small strains in a hybrid, on B3LYP in our DFT code"], "why": "It ran, and gave no value of this that we count. Its report says: There are no reliable elastic constants in B3LYP. A strained cell lies 6.7 meV per atom lower than it would if its stress were linear in the strain, so the stresses give no reliable elastic constants. That can happen where a strain lets an open shell's orbitals or spins settle into another state, or where the crystal is near an instability."}, {"methods": ["small strains in a hybrid, on r²SCANh in our DFT code"], "why": "It ran, and gave no value of this that we count. Its report says: There are no elastic constants in r²SCANh. The strained cells are first relaxed in r²SCAN, from the hybrid's structure. There a strain of about 2% moves atoms by up to 0.44 Å, too far for the stresses to be taken as linear in it. So in that functional, and at that lattice, the crystal is very soft along that motion, or unstable."}, {"methods": ["small strains in a hybrid, on r²SCAN0 in our DFT code"], "why": "It ran, and gave no value of this that we count. Its report says: There are no elastic constants in r²SCAN0. The strained cells are first relaxed in r²SCAN, from the hybrid's structure. There a strain of about 2% moves atoms by up to 0.43 Å, too far for the stresses to be taken as linear in it. So in that functional, and at that lattice, the crystal is very soft along that motion, or unstable."}, {"methods": ["small strains, on OFR2 in VASP"], "why": "It ran, and gave no value of this that we count. Its report says: Stiffness: a strain of about 2% moves atoms by up to 0.51 Å, too far for the stresses to be taken as linear in it, so there are no reliable elastic constants."}]}